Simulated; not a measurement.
{"formula": "Na2S", "space_group": "Fm-3m", "property": "cell", "units": {"volume": "Å³ per atom", "a": "Å"}, "notes": ["The measured volume is a single paper's, mostly at room temperature, and other papers' can differ from it by 1 or 2%.", "A calculated cell leaves out zero-point and thermal expansion, unless its method names them.", "The starting structure is a measured one from the Crystallography Open Database, with 3 atoms in the primitive cell.", "A method without structure_from relaxed the crystal itself. Its time sums all of its runs on this crystal, with any search of magnetic orders. A method with structure_from starts from that ground state, whose runs its time leaves out, and so does one with relaxed_again_from, which then relaxes the crystal by its own method. Runs on elements and free atoms, which many crystals share, are mostly left out too. Machines differ, so like runs' times can differ severalfold. K-points are counted before symmetry."], "measured": [{"quantity": "volume", "value": 23.39, "conditions": "at an unlisted temperature", "source": "Bonneau et al., Inorganic Chemistry 31, 2127, 1992; COD 4344366"}, {"quantity": "a", "value": 6.547, "conditions": "at an unlisted temperature", "source": "Bonneau et al., Inorganic Chemistry 31, 2127, 1992; COD 4344366"}], "calculated": {"learned potentials": [{"method": "MACE-MPA-0 (a learned potential that was trained on PBE), at its own relaxed structure and not DFT's", "program": "UPET 0.3.1; MACE 0.3.16; ASE 3.30", "calculation": "a look by learned potentials", "values": {"volume": 23.72}, "minus_measured": {"volume": 0.33}, "vCPU_hours": 0.29, "longest_run": "The learned potentials MACE-MPA-0, PET-MAD, PET-OMat and PET-OMATPES, relaxation in each (32 atoms): 1.9 min on 4 vCPUs (AMD EPYC)", "time_is_shared_with": ["PET-MAD", "PET-OMATPES", "PET-OMat"]}, {"method": "PET-MAD (a learned potential that was trained on r²SCAN), at its own relaxed structure and not DFT's", "program": "UPET 0.3.1; MACE 0.3.16; ASE 3.30", "calculation": "a look by learned potentials", "values": {"volume": 23.0}, "minus_measured": {"volume": -0.39}, "vCPU_hours": 0.29, "longest_run": "The learned potentials MACE-MPA-0, PET-MAD, PET-OMat and PET-OMATPES, relaxation in each (32 atoms): 1.9 min on 4 vCPUs (AMD EPYC)", "time_is_shared_with": ["PET-OMATPES", "PET-OMat", "MACE-MPA-0"]}, {"method": "PET-OMat (a learned potential that was trained on PBE), at its own relaxed structure and not DFT's", "program": "UPET 0.3.1; MACE 0.3.16; ASE 3.30", "calculation": "a look by learned potentials", "values": {"volume": 23.59}, "minus_measured": {"volume": 0.2}, "vCPU_hours": 0.29, "longest_run": "The learned potentials MACE-MPA-0, PET-MAD, PET-OMat and PET-OMATPES, relaxation in each (32 atoms): 1.9 min on 4 vCPUs (AMD EPYC)", "time_is_shared_with": ["PET-MAD", "PET-OMATPES", "MACE-MPA-0"]}, {"method": "PET-OMATPES (a learned potential that was trained on r²SCAN), at its own relaxed structure and not DFT's", "program": "UPET 0.3.1; MACE 0.3.16; ASE 3.30", "calculation": "a look by learned potentials", "values": {"volume": 22.91}, "minus_measured": {"volume": -0.48}, "vCPU_hours": 0.29, "longest_run": "The learned potentials MACE-MPA-0, PET-MAD, PET-OMat and PET-OMATPES, relaxation in each (32 atoms): 1.9 min on 4 vCPUs (AMD EPYC)", "time_is_shared_with": ["PET-MAD", "PET-OMat", "MACE-MPA-0"]}], "the local density approximation": [{"method": "LDA", "program": "our DFT code", "values": {"volume": 21.68, "a": 6.384}, "minus_measured": {"volume": -1.71, "a": -0.163}, "volume_above_measured_percent": -7.3, "vCPU_hours": 0.0056, "longest_run": "Our DFT code, LDA single point (3 atoms, 5×5×5 k-mesh, spin-polarised): 1 s on 4 vCPUs (AMD EPYC)"}], "GGAs": [{"method": "AM05", "program": "VASP 6.6.1", "values": {"volume": 23.44, "a": 6.552}, "minus_measured": {"volume": 0.05, "a": 0.005}, "volume_above_measured_percent": 0.2}, {"method": "BLYP", "program": "our DFT code", "values": {"volume": 24.22, "a": 6.624}, "minus_measured": {"volume": 0.83, "a": 0.077}, "volume_above_measured_percent": 3.6, "vCPU_hours": 0.0067, "longest_run": "Our DFT code, BLYP relaxation (3 atoms, 5×5×5 k-mesh, 5 steps): 2 s on 4 vCPUs (AMD EPYC)"}, {"method": "PBE", "program": "VASP 6.6.1", "values": {"volume": 23.64, "a": 6.571}, "minus_measured": {"volume": 0.25, "a": 0.024}, "volume_above_measured_percent": 1.1}, {"method": "PBE", "program": "our DFT code", "values": {"volume": 23.6, "a": 6.567}, "minus_measured": {"volume": 0.21, "a": 0.02}, "volume_above_measured_percent": 0.9, "vCPU_hours": 0.0056, "longest_run": "Our DFT code, PBE single point (3 atoms, 5×5×5 k-mesh, spin-polarised): 1 s on 4 vCPUs (AMD EPYC)"}, {"method": "PBEsol", "program": "our DFT code", "values": {"volume": 22.93, "a": 6.504}, "minus_measured": {"volume": -0.46, "a": -0.043}, "volume_above_measured_percent": -2.0, "vCPU_hours": 0.0056, "longest_run": "Our DFT code, PBEsol single point (3 atoms, 5×5×5 k-mesh, spin-polarised): 1 s on 4 vCPUs (AMD EPYC)"}, {"method": "PBEsol", "program": "VASP 6.6.1", "values": {"volume": 22.97, "a": 6.508}, "minus_measured": {"volume": -0.42, "a": -0.039}, "volume_above_measured_percent": -1.8}, {"method": "revPBE", "program": "our DFT code", "values": {"volume": 24.66, "a": 6.664}, "minus_measured": {"volume": 1.27, "a": 0.117}, "volume_above_measured_percent": 5.4, "vCPU_hours": 0.0067, "longest_run": "Our DFT code, revPBE relaxation (3 atoms, 5×5×5 k-mesh, 5 steps): 2 s on 4 vCPUs (AMD EPYC)"}, {"method": "RPBE", "program": "our DFT code", "values": {"volume": 24.8, "a": 6.676}, "minus_measured": {"volume": 1.41, "a": 0.129}, "volume_above_measured_percent": 6.0, "vCPU_hours": 0.0067, "longest_run": "Our DFT code, RPBE relaxation (3 atoms, 5×5×5 k-mesh, 5 steps): 2 s on 4 vCPUs (AMD EPYC)"}, {"method": "PBEsol, at 300 K with vibrations, on the crystal relaxed again in that", "program": "Our DFT code; the learned potential PET-OMAD; the learned potential PET-MAD; the learned potential PET-OMat", "relaxed_again_from": "r²SCAN", "calculation": "quasi-harmonic phonons", "notes": ["Learned potentials only chose its wavevectors and screened its stability."], "values": {"volume": 23.54}, "details": {"volume": "and 22.90 without them"}, "minus_measured": {"volume": 0.15}, "vCPU_hours": 0.34, "longest_run": "Our DFT code, PBEsol single point (12 atoms, 84 k-points): 17 s on 4 vCPUs (Intel Xeon)"}], "GGAs with dispersion forces": [{"method": "BEEF-vdW", "program": "VASP 6.6.1", "values": {"volume": 23.71, "a": 6.577}, "minus_measured": {"volume": 0.32, "a": 0.03}, "volume_above_measured_percent": 1.4}, {"method": "optB86b-vdW", "program": "VASP 6.6.1", "values": {"volume": 23.11, "a": 6.521}, "minus_measured": {"volume": -0.28, "a": -0.026}, "volume_above_measured_percent": -1.2}, {"method": "optB88-vdW", "program": "VASP 6.6.1", "values": {"volume": 23.04, "a": 6.515}, "minus_measured": {"volume": -0.35, "a": -0.032}, "volume_above_measured_percent": -1.5}, {"method": "PBE+D3", "program": "our DFT code", "values": {"volume": 22.26, "a": 6.44}, "minus_measured": {"volume": -1.13, "a": -0.107}, "volume_above_measured_percent": -4.8, "vCPU_hours": 0.0067, "longest_run": "Our DFT code, PBE+D3 single point (3 atoms, 5×5×5 k-mesh, spin-polarised): 1 s on 4 vCPUs (AMD EPYC)"}, {"method": "rev-vdW-DF2", "program": "VASP 6.6.1", "values": {"volume": 23.15, "a": 6.525}, "minus_measured": {"volume": -0.24, "a": -0.022}, "volume_above_measured_percent": -1.0}, {"method": "revPBE+D3", "program": "our DFT code", "values": {"volume": 22.04, "a": 6.419}, "minus_measured": {"volume": -1.35, "a": -0.128}, "volume_above_measured_percent": -5.7, "vCPU_hours": 0.0067, "longest_run": "Our DFT code, revPBE+D3 single point (3 atoms, 5×5×5 k-mesh, spin-polarised): 1 s on 4 vCPUs (AMD EPYC)"}, {"method": "rVV10", "program": "VASP 6.6.1", "values": {"volume": 23.1, "a": 6.52}, "minus_measured": {"volume": -0.29, "a": -0.027}, "volume_above_measured_percent": -1.2}, {"method": "vdW-DF-cx", "program": "VASP 6.6.1", "values": {"volume": 23.58, "a": 6.565}, "minus_measured": {"volume": 0.19, "a": 0.018}, "volume_above_measured_percent": 0.8}, {"method": "vdW-DF2", "program": "VASP 6.6.1", "values": {"volume": 23.79, "a": 6.585}, "minus_measured": {"volume": 0.4, "a": 0.038}, "volume_above_measured_percent": 1.7}, {"method": "vdW-DF3-opt2", "program": "VASP 6.6.1", "values": {"volume": 22.86, "a": 6.498}, "minus_measured": {"volume": -0.53, "a": -0.049}, "volume_above_measured_percent": -2.2}], "meta-GGAs": [{"method": "LAK", "program": "VASP 6.6.1", "values": {"volume": 22.52, "a": 6.466}, "minus_measured": {"volume": -0.87, "a": -0.081}, "volume_above_measured_percent": -3.7}, {"method": "MS2", "program": "VASP 6.6.1", "values": {"volume": 22.69, "a": 6.481}, "minus_measured": {"volume": -0.7, "a": -0.066}, "volume_above_measured_percent": -3.0}, {"method": "OFR2", "program": "VASP 6.6.1", "values": {"volume": 22.52, "a": 6.466}, "minus_measured": {"volume": -0.87, "a": -0.081}, "volume_above_measured_percent": -3.7}, {"method": "revTPSS", "program": "VASP 6.6.1", "values": {"volume": 23.56, "a": 6.563}, "minus_measured": {"volume": 0.17, "a": 0.016}, "volume_above_measured_percent": 0.7}, {"method": "r²SCAN", "program": "our DFT code", "values": {"volume": 22.99, "a": 6.509}, "minus_measured": {"volume": -0.4, "a": -0.038}, "volume_above_measured_percent": -1.7, "vCPU_hours": 0.02, "longest_run": "Our DFT code, r²SCAN single point with band energies (3 atoms, 5×5×5 k-mesh, bands at 9 k-points): 5 s on 4 vCPUs (AMD EPYC)"}, {"method": "r²SCAN", "program": "VASP 6.6.1", "values": {"volume": 22.85, "a": 6.497}, "minus_measured": {"volume": -0.54, "a": -0.05}, "volume_above_measured_percent": -2.3}, {"method": "r²SCAN", "program": "ABINIT 10.8.3", "values": {"volume": 23.16, "a": 6.526}, "minus_measured": {"volume": -0.23, "a": -0.021}, "volume_above_measured_percent": -1.0}, {"method": "r²SCAN+D3", "program": "our DFT code", "values": {"volume": 22.38, "a": 6.452}, "minus_measured": {"volume": -1.01, "a": -0.095}, "volume_above_measured_percent": -4.3, "vCPU_hours": 0.0089, "longest_run": "Our DFT code, r²SCAN+D3 single point (3 atoms, 5×5×5 k-mesh, spin-polarised): 2 s on 4 vCPUs (AMD EPYC)"}, {"method": "r²SCAN+D4", "program": "our DFT code", "values": {"volume": 22.82, "a": 6.494}, "minus_measured": {"volume": -0.57, "a": -0.053}, "volume_above_measured_percent": -2.4, "vCPU_hours": 0.0078, "longest_run": "Our DFT code, r²SCAN+D4 single point (3 atoms, 5×5×5 k-mesh, spin-polarised): 2 s on 4 vCPUs (AMD EPYC)"}, {"method": "r²SCAN+rVV10", "program": "our DFT code", "values": {"volume": 22.72, "a": 6.484}, "minus_measured": {"volume": -0.67, "a": -0.063}, "volume_above_measured_percent": -2.8, "vCPU_hours": 0.017, "longest_run": "Our DFT code, r²SCAN+rVV10 single point (3 atoms, 5×5×5 k-mesh, spin-polarised): 4 s on 4 vCPUs (AMD EPYC)"}, {"method": "r²SCAN-L", "program": "VASP 6.6.1", "values": {"volume": 22.52, "a": 6.466}, "minus_measured": {"volume": -0.87, "a": -0.081}, "volume_above_measured_percent": -3.7}, {"method": "SCAN", "program": "VASP 6.6.1", "values": {"volume": 22.52, "a": 6.466}, "minus_measured": {"volume": -0.87, "a": -0.081}, "volume_above_measured_percent": -3.7}, {"method": "r²SCAN, at 300 K with vibrations", "program": "Our DFT code; the learned potential PET-OMAD; the learned potential PET-MAD; the learned potential PET-OMat", "structure_from": "r²SCAN", "calculation": "quasi-harmonic phonons", "notes": ["Learned potentials only chose its wavevectors and screened its stability."], "values": {"volume": 23.6}, "details": {"volume": "and 23.00 without them"}, "minus_measured": {"volume": 0.21}, "vCPU_hours": 0.55, "longest_run": "Our DFT code, r²SCAN single point (12 atoms, 60 k-points): 30 s on 4 vCPUs (Intel Xeon)"}], "hybrid functionals": [{"method": "B3LYP", "program": "our DFT code", "values": {"volume": 23.5, "a": 6.558}, "minus_measured": {"volume": 0.11, "a": 0.011}, "volume_above_measured_percent": 0.5, "vCPU_hours": 0.084, "longest_run": "Our DFT code, B3LYP relaxation (3 atoms, 4×4×4 k-mesh, 4 steps): 10 s on 16 vCPUs (Intel Xeon)"}, {"method": "HSE06", "program": "our DFT code", "values": {"volume": 23.1, "a": 6.52}, "minus_measured": {"volume": -0.29, "a": -0.027}, "volume_above_measured_percent": -1.2, "vCPU_hours": 0.12, "longest_run": "Our DFT code, HSE06 relaxation (3 atoms, 4×4×4 k-mesh, 3 steps): 21 s on 16 vCPUs (AMD EPYC)"}, {"method": "HSE06", "program": "VASP 6.6.1", "values": {"volume": 23.31, "a": 6.54}, "minus_measured": {"volume": -0.08, "a": -0.007}, "volume_above_measured_percent": -0.3}, {"method": "HSE06+D3", "program": "our DFT code", "values": {"volume": 21.43, "a": 6.359}, "minus_measured": {"volume": -1.96, "a": -0.188}, "volume_above_measured_percent": -8.4, "vCPU_hours": 0.061, "longest_run": "Our DFT code, HSE06+D3 relaxation (3 atoms, 4×4×4 k-mesh, 4 steps): 5 s on 16 vCPUs (AMD EPYC)"}, {"method": "HSEsol", "program": "our DFT code", "values": {"volume": 22.65, "a": 6.477}, "minus_measured": {"volume": -0.74, "a": -0.07}, "volume_above_measured_percent": -3.2, "vCPU_hours": 0.16, "longest_run": "Our DFT code, HSEsol relaxation (3 atoms, 4×4×4 k-mesh, 4 steps): 19 s on 16 vCPUs (Intel Xeon)"}, {"method": "PBE0", "program": "our DFT code", "values": {"volume": 23.12, "a": 6.522}, "minus_measured": {"volume": -0.27, "a": -0.025}, "volume_above_measured_percent": -1.1, "vCPU_hours": 0.11, "longest_run": "Our DFT code, PBE0 relaxation (3 atoms, 4×4×4 k-mesh, 4 steps): 13 s on 16 vCPUs (Intel Xeon)"}, {"method": "r²SCAN0", "program": "our DFT code", "values": {"volume": 22.82, "a": 6.493}, "minus_measured": {"volume": -0.57, "a": -0.054}, "volume_above_measured_percent": -2.4, "vCPU_hours": 0.077, "longest_run": "Our DFT code, r²SCAN0 relaxation (3 atoms, 4×4×4 k-mesh, 4 steps): 7 s on 16 vCPUs (Intel Xeon)"}, {"method": "r²SCANh", "program": "our DFT code", "values": {"volume": 22.99, "a": 6.509}, "minus_measured": {"volume": -0.4, "a": -0.038}, "volume_above_measured_percent": -1.7, "vCPU_hours": 0.059, "longest_run": "Our DFT code, r²SCANh relaxation (3 atoms, 4×4×4 k-mesh, 2 steps): 5 s on 16 vCPUs (Intel Xeon)"}], "quantum Monte Carlo and coupled clusters": [{"method": "AFQMC", "program": "Our DFT code; VASP 6.6.1", "structure_from": "r²SCAN", "calculation": "AFQMC on the volume", "qualified_as": {"volume": "in a supercell of 12 atoms, carried to the infinite crystal by the RPA"}, "uncertainty_of_the_calculation": {"volume": 0.29}, "notes": ["Our DFT code calculated the energy by auxiliary-field quantum Monte Carlo (AFQMC) at 20.81, 23.00 and 25.42 Å³ per atom, in a supercell of 12 atoms at one k-point, with a basis made from PBEsol's orbitals. VASP carried it to the infinite crystal by the random-phase approximation (RPA) on Hartree–Fock orbitals."], "values": {"volume": 23.17}, "minus_measured": {"volume": -0.22}}]}}